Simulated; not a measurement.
{"formula": "TeO2", "space_group": "P4_12_12", "property": "formation and cohesive energy", "units": {"formation energy": "eV per atom", "cohesive energy": "eV per atom"}, "notes": ["A measured enthalpy of formation is usually for about 298 K, and from the elements in their standard states. It includes zero-point motion and the heat that the compound and its elements take up from 0 K, which a calculated formation energy leaves out.", "The measured volume is a single paper's, mostly at room temperature, and other papers' can differ from it by 1 or 2%.", "The starting structure is a measured one from the Crystallography Open Database, with 12 atoms in the primitive cell.", "A method without structure_from relaxed the crystal itself. Its time sums all of its runs on this crystal, with any search of magnetic orders. A method with structure_from starts from that ground state, whose runs its time leaves out, and so does one with relaxed_again_from, which then relaxes the crystal by its own method. Runs on elements and free atoms, which many crystals share, are mostly left out too. Machines differ, so like runs' times can differ severalfold. K-points are counted before symmetry."], "measured": [{"quantity": "enthalpy of formation", "value": -1.115, "conditions": "taken here to be of the form with space group P4_12_12", "source": "quoted by Ceriotti et al., arXiv:0803.4056, 2008"}, {"quantity": "cohesive energy", "value": 3.56, "conditions": "as an enthalpy, which we made from the first enthalpy of formation above and the elements' measured enthalpies of atomisation at 298 K", "source": "for the elements, Grønvold et al., The Actinide Chalcogenides, 1984, as quoted by Chandrasekharaiah and Margrave, J. Phys. Chem. Ref. Data 23, 499, 1994; Cox et al., CODATA Key Values for Thermodynamics, 1989", "remark": "Vibrations, and the free atoms' spin–orbit coupling, usually put such a value below the cohesive energy that is calculated without them, most of all with light or with heavy elements."}], "calculated": {"the local density approximation": [{"method": "LDA", "program": "our DFT code", "notes": ["Its PAW files were made for PBE, and in tests two programs' LDA formation energies typically differed by 0.01 eV per atom, and by 0.02 in oxides."], "values": {"formation energy": -1.292}, "minus_measured": {"formation energy": -0.177}, "volume_above_measured_percent": -5.7, "vCPU_hours": 0.092, "longest_run": "Our DFT code, LDA relaxation (12 atoms, 75 k-points, 8 steps): 34 s on 4 vCPUs (Intel Xeon)"}], "GGAs": [{"method": "BLYP", "program": "our DFT code", "values": {"formation energy": -0.943}, "minus_measured": {"formation energy": 0.172}, "volume_above_measured_percent": 17.8, "vCPU_hours": 0.069, "longest_run": "Our DFT code, BLYP relaxation (12 atoms, 75 k-points, 10 steps): 26 s on 4 vCPUs (AMD EPYC)"}, {"method": "PBE", "program": "VASP 6.6.1", "values": {"formation energy": -0.992}, "minus_measured": {"formation energy": 0.123}, "volume_above_measured_percent": 8.1}, {"method": "PBE", "program": "our DFT code", "values": {"formation energy": -0.976}, "minus_measured": {"formation energy": 0.139}, "volume_above_measured_percent": 8.6, "vCPU_hours": 0.047, "longest_run": "Our DFT code, PBE single point with band energies (12 atoms, 75 k-points, bands at 60 k-points): 9 s on 4 vCPUs (AMD EPYC)"}, {"method": "PBEsol", "program": "our DFT code", "values": {"formation energy": -1.06}, "minus_measured": {"formation energy": 0.055}, "volume_above_measured_percent": -0.7, "vCPU_hours": 0.046, "longest_run": "Our DFT code, PBEsol single point with band energies (12 atoms, 75 k-points, bands at 60 k-points): 8 s on 4 vCPUs (AMD EPYC)"}, {"method": "PBEsol", "program": "VASP 6.6.1", "values": {"formation energy": -1.076}, "minus_measured": {"formation energy": 0.039}, "volume_above_measured_percent": -1.1}, {"method": "revPBE", "program": "our DFT code", "values": {"formation energy": -0.84}, "minus_measured": {"formation energy": 0.275}, "volume_above_measured_percent": 18.2, "vCPU_hours": 0.083, "longest_run": "Our DFT code, revPBE relaxation (12 atoms, 75 k-points, 13 steps): 41 s on 4 vCPUs (AMD EPYC)"}, {"method": "RPBE", "program": "our DFT code", "values": {"formation energy": -0.83}, "minus_measured": {"formation energy": 0.285}, "volume_above_measured_percent": 22.1, "vCPU_hours": 0.079, "longest_run": "Our DFT code, RPBE relaxation (12 atoms, 75 k-points, 11 steps): 30 s on 4 vCPUs (AMD EPYC)"}], "GGAs with dispersion forces": [{"method": "BEEF-vdW", "program": "VASP 6.6.1", "values": {"formation energy": -1.004}, "minus_measured": {"formation energy": 0.111}, "volume_above_measured_percent": 10.5}, {"method": "optB86b-vdW", "program": "VASP 6.6.1", "values": {"formation energy": -1.122}, "minus_measured": {"formation energy": -0.007}, "volume_above_measured_percent": 0.1}, {"method": "optB88-vdW", "program": "VASP 6.6.1", "values": {"formation energy": -1.153}, "minus_measured": {"formation energy": -0.038}, "volume_above_measured_percent": 1.9}, {"method": "PBE+D3", "program": "our DFT code", "values": {"formation energy": -1.042}, "minus_measured": {"formation energy": 0.073}, "volume_above_measured_percent": 1.4, "vCPU_hours": 0.072, "longest_run": "Our DFT code, PBE+D3 single point with band energies (12 atoms, 75 k-points, bands at 60 k-points): 19 s on 4 vCPUs (Intel Xeon)"}, {"method": "rev-vdW-DF2", "program": "VASP 6.6.1", "values": {"formation energy": -1.109}, "minus_measured": {"formation energy": 0.006}, "volume_above_measured_percent": 0.7}, {"method": "revPBE+D3", "program": "our DFT code", "values": {"formation energy": -0.964}, "minus_measured": {"formation energy": 0.151}, "volume_above_measured_percent": 0.4, "vCPU_hours": 0.086, "longest_run": "Our DFT code, revPBE+D3 relaxation (12 atoms, 75 k-points, 7 steps): 31 s on 4 vCPUs (Intel Xeon)"}, {"method": "rVV10", "program": "VASP 6.6.1", "values": {"formation energy": -1.141}, "minus_measured": {"formation energy": -0.026}, "volume_above_measured_percent": 4.3}, {"method": "vdW-DF-cx", "program": "VASP 6.6.1", "values": {"formation energy": -1.079}, "minus_measured": {"formation energy": 0.036}, "volume_above_measured_percent": -1.5}, {"method": "vdW-DF2", "program": "VASP 6.6.1", "values": {"formation energy": -1.127}, "minus_measured": {"formation energy": -0.012}, "volume_above_measured_percent": 12.9}, {"method": "vdW-DF3-opt2", "program": "VASP 6.6.1", "values": {"formation energy": -1.145}, "minus_measured": {"formation energy": -0.03}, "volume_above_measured_percent": -0.4}], "meta-GGAs": [{"method": "LAK", "program": "VASP 6.6.1", "values": {"formation energy": -1.137}, "minus_measured": {"formation energy": -0.022}, "volume_above_measured_percent": 6.4}, {"method": "MS2", "program": "VASP 6.6.1", "values": {"formation energy": -1.071}, "minus_measured": {"formation energy": 0.044}, "volume_above_measured_percent": 1.4}, {"method": "revTPSS", "program": "VASP 6.6.1", "notes": ["In our tests this functional took one or more elements, which it isn't run on, to energies that seem too low by over 0.1 eV per atom. A compound could do the same."], "values": {"formation energy": -1.023}, "minus_measured": {"formation energy": 0.092}, "volume_above_measured_percent": 0.7}, {"method": "r²SCAN", "program": "our DFT code", "values": {"formation energy": -1.056, "cohesive energy": 3.71}, "minus_measured": {"formation energy": 0.059, "cohesive energy": 0.15}, "volume_above_measured_percent": 2.7, "vCPU_hours": 0.14, "longest_run": "Our DFT code, r²SCAN relaxation (12 atoms, 75 k-points, 5 steps): 32 s on 4 vCPUs (Intel Xeon)"}, {"method": "r²SCAN", "program": "VASP 6.6.1", "values": {"formation energy": -1.08, "cohesive energy": 3.71}, "minus_measured": {"formation energy": 0.035, "cohesive energy": 0.15}, "volume_above_measured_percent": 2.6}, {"method": "r²SCAN+D3", "program": "our DFT code", "values": {"formation energy": -1.095}, "minus_measured": {"formation energy": 0.02}, "volume_above_measured_percent": 0.1, "vCPU_hours": 0.11, "longest_run": "Our DFT code, r²SCAN+D3 single point (12 atoms, 75 k-points, spin-polarised): 30 s on 4 vCPUs (Intel Xeon)"}, {"method": "r²SCAN+D4", "program": "our DFT code", "values": {"formation energy": -1.104}, "minus_measured": {"formation energy": 0.011}, "volume_above_measured_percent": 0.4, "vCPU_hours": 0.1, "longest_run": "Our DFT code, r²SCAN+D4 relaxation (12 atoms, 75 k-points, 7 steps): 25 s on 4 vCPUs (Intel Xeon 6975P-C)"}, {"method": "r²SCAN+rVV10", "program": "our DFT code", "values": {"formation energy": -1.121, "cohesive energy": 3.85}, "minus_measured": {"formation energy": -0.006, "cohesive energy": 0.29}, "volume_above_measured_percent": -0.6, "vCPU_hours": 0.053, "longest_run": "Our DFT code, r²SCAN+rVV10 single point with band energies (12 atoms, 75 k-points, bands at 60 k-points): 10 s on 4 vCPUs (AMD EPYC)"}, {"method": "SCAN", "program": "VASP 6.6.1", "values": {"formation energy": -1.092}, "minus_measured": {"formation energy": 0.023}, "volume_above_measured_percent": 1.3}, {"method": "r²SCAN+rVV10, corrected for spin–orbit coupling", "program": "our DFT code", "structure_from": "r²SCAN+rVV10", "spin_orbit_shift_from": {"formation energy": "r²SCAN+rVV10+SOC in our DFT code"}, "values": {"formation energy": -1.101}, "minus_measured": {"formation energy": 0.014}, "vCPU_hours": 0.031, "longest_run": "Our DFT code, r²SCAN+rVV10+SOC single point with band energies (12 atoms, 36 k-points, bands at 14 k-points): 7 s on 16 vCPUs (AMD EPYC)"}, {"method": "r²SCAN, corrected for spin–orbit coupling", "program": "our DFT code", "structure_from": "r²SCAN", "spin_orbit_shift_from": {"formation energy": "r²SCAN+SOC in our DFT code"}, "values": {"formation energy": -1.037}, "minus_measured": {"formation energy": 0.078}, "vCPU_hours": 0.076, "longest_run": "Our DFT code, r²SCAN+SOC single point with band energies (12 atoms, 36 k-points, bands at 14 k-points): 17 s on 16 vCPUs (AMD EPYC)"}], "hybrid functionals": [{"method": "B3LYP", "program": "our DFT code", "values": {"formation energy": -0.942}, "minus_measured": {"formation energy": 0.173}, "volume_above_measured_percent": 11.6, "vCPU_hours": 0.74, "longest_run": "Our DFT code, B3LYP relaxation (12 atoms, 18 k-points, 9 steps): 1.9 min on 16 vCPUs (AMD EPYC)"}, {"method": "HSE06", "program": "our DFT code", "values": {"formation energy": -0.933}, "minus_measured": {"formation energy": 0.182}, "volume_above_measured_percent": 4.7, "vCPU_hours": 0.72, "longest_run": "Our DFT code, HSE06 relaxation (12 atoms, 18 k-points, 6 steps): 1.8 min on 16 vCPUs (Intel Xeon)"}, {"method": "HSE06", "program": "VASP 6.6.1", "values": {"formation energy": -0.968}, "minus_measured": {"formation energy": 0.147}, "volume_above_measured_percent": 3.5}, {"method": "HSE06+D3", "program": "our DFT code", "values": {"formation energy": -0.996}, "minus_measured": {"formation energy": 0.119}, "volume_above_measured_percent": -2.4, "vCPU_hours": 0.55, "longest_run": "Our DFT code, HSE06+D3 relaxation (12 atoms, 18 k-points, 6 steps): 61 s on 16 vCPUs (AMD EPYC)"}, {"method": "HSEsol", "program": "our DFT code", "values": {"formation energy": -1.01}, "minus_measured": {"formation energy": 0.105}, "volume_above_measured_percent": -1.6, "vCPU_hours": 0.4, "longest_run": "Our DFT code, HSEsol relaxation (12 atoms, 18 k-points, 6 steps): 41 s on 16 vCPUs (AMD EPYC)"}, {"method": "PBE0", "program": "our DFT code", "values": {"formation energy": -0.941}, "minus_measured": {"formation energy": 0.174}, "volume_above_measured_percent": 4.3, "vCPU_hours": 0.4, "longest_run": "Our DFT code, PBE0 relaxation (12 atoms, 18 k-points, 7 steps): 53 s on 16 vCPUs (Intel Xeon)"}, {"method": "r²SCAN0", "program": "our DFT code", "values": {"formation energy": -0.99}, "minus_measured": {"formation energy": 0.125}, "volume_above_measured_percent": 1.1, "vCPU_hours": 0.79, "longest_run": "Our DFT code, r²SCAN0 relaxation (12 atoms, 18 k-points, 6 steps): 2.2 min on 16 vCPUs (Intel Xeon)"}, {"method": "r²SCANh", "program": "our DFT code", "values": {"formation energy": -1.029}, "minus_measured": {"formation energy": 0.086}, "volume_above_measured_percent": 2.0, "vCPU_hours": 0.67, "longest_run": "Our DFT code, r²SCANh relaxation (12 atoms, 18 k-points, 5 steps): 98 s on 16 vCPUs (Intel Xeon)"}, {"method": "HSE06, corrected for spin–orbit coupling", "program": "our DFT code", "structure_from": "HSE06", "spin_orbit_shift_from": {"formation energy": "r²SCAN+SOC in our DFT code"}, "values": {"formation energy": -0.913}, "minus_measured": {"formation energy": 0.202}, "vCPU_hours": 1.4, "longest_run": "Our DFT code, HSE06+SOC single point with band energies (12 atoms, 32 k-points, bands at 2 k-points): 5.1 min on 16 vCPUs (Intel Xeon)"}]}, "without_a_value": [{"methods": ["AM05 in VASP"], "why": "It ran, and gave no value of this that we count. Its report says: Elemental O couldn't be calculated in AM05, so there is no formation energy."}, {"methods": ["r²SCAN in ABINIT"]}, {"methods": ["r²SCAN-L in VASP"], "why": "Our set-up doesn't run it."}, {"methods": ["OFR2 in VASP"], "why": "Our set-up doesn't run it."}]}